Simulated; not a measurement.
{"formula": "TaC", "space_group": "Fm-3m", "property": "Sommerfeld coefficient", "units": {"Sommerfeld coefficient": "mJ/(mol K²)"}, "notes": ["A measured coefficient includes the enhancement of the electrons' mass by phonons and by spin fluctuations.", "The measured volume is a single paper's, mostly at room temperature, and other papers' can differ from it by 1 or 2%.", "A value from a ground state's bands leaves out spin–orbit coupling.", "The starting structure is a measured one from the Crystallography Open Database, with 2 atoms in the primitive cell.", "A method without structure_from relaxed the crystal itself. Its time sums all of its runs on this crystal, with any search of magnetic orders. A method with structure_from starts from that ground state, whose runs its time leaves out, and so does one with relaxed_again_from, which then relaxes the crystal by its own method. Runs on elements and free atoms, which many crystals share, are mostly left out too. Machines differ, so like runs' times can differ severalfold. K-points are counted before symmetry."], "measured": [{"quantity": "Sommerfeld coefficient", "value": 3.1, "conditions": "give or take 0.8, from the normal state's heat capacity, on a pressed powder", "source": "Shang et al., arXiv:2006.02321, 2020"}], "calculated": {"the local density approximation": [{"method": "LDA's bands alone, averaged over about 0.1 eV", "program": "our DFT code", "values": {"Sommerfeld coefficient": 1.44}, "minus_measured": {"Sommerfeld coefficient": -1.66}, "volume_above_measured_percent": -2.7, "vCPU_hours": 0.018, "longest_run": "Our DFT code, LDA relaxation (2 atoms, 21×21×21 k-mesh, 4 steps): 5 s on 4 vCPUs (AMD EPYC)"}], "GGAs": [{"method": "AM05's bands alone, averaged over about 0.1 eV", "program": "VASP 6.6.1", "values": {"Sommerfeld coefficient": 1.47}, "minus_measured": {"Sommerfeld coefficient": -1.63}, "volume_above_measured_percent": -1.4}, {"method": "BLYP's bands alone, averaged over about 0.1 eV", "program": "our DFT code", "values": {"Sommerfeld coefficient": 1.58}, "minus_measured": {"Sommerfeld coefficient": -1.52}, "volume_above_measured_percent": 4.8, "vCPU_hours": 0.019, "longest_run": "Our DFT code, BLYP relaxation (2 atoms, 16×16×16 k-mesh, 5 steps): 5 s on 4 vCPUs (AMD EPYC)"}, {"method": "PBE's bands alone, averaged over about 0.1 eV", "program": "VASP 6.6.1", "values": {"Sommerfeld coefficient": 1.52}, "minus_measured": {"Sommerfeld coefficient": -1.58}, "volume_above_measured_percent": 1.5}, {"method": "PBE's bands alone, averaged over about 0.1 eV", "program": "our DFT code", "values": {"Sommerfeld coefficient": 1.49}, "minus_measured": {"Sommerfeld coefficient": -1.61}, "volume_above_measured_percent": 1.5, "vCPU_hours": 0.013, "longest_run": "Our DFT code, PBE relaxation (2 atoms, 21×21×21 k-mesh, 4 steps): 4 s on 4 vCPUs (AMD EPYC)"}, {"method": "PBEsol's bands alone, averaged over about 0.1 eV", "program": "our DFT code", "values": {"Sommerfeld coefficient": 1.45}, "minus_measured": {"Sommerfeld coefficient": -1.65}, "volume_above_measured_percent": -1.0, "vCPU_hours": 0.019, "longest_run": "Our DFT code, PBEsol relaxation (2 atoms, 21×21×21 k-mesh, 4 steps): 6 s on 4 vCPUs (AMD EPYC)"}, {"method": "PBEsol's bands alone, averaged over about 0.1 eV", "program": "VASP 6.6.1", "values": {"Sommerfeld coefficient": 1.48}, "minus_measured": {"Sommerfeld coefficient": -1.62}, "volume_above_measured_percent": -0.9}, {"method": "revPBE's bands alone, averaged over about 0.1 eV", "program": "our DFT code", "values": {"Sommerfeld coefficient": 1.51}, "minus_measured": {"Sommerfeld coefficient": -1.59}, "volume_above_measured_percent": 2.4, "vCPU_hours": 0.018, "longest_run": "Our DFT code, revPBE relaxation (2 atoms, 21×21×21 k-mesh, 4 steps): 5 s on 4 vCPUs (AMD EPYC)"}, {"method": "RPBE's bands alone, averaged over about 0.1 eV", "program": "our DFT code", "values": {"Sommerfeld coefficient": 1.51}, "minus_measured": {"Sommerfeld coefficient": -1.59}, "volume_above_measured_percent": 2.8, "vCPU_hours": 0.018, "longest_run": "Our DFT code, RPBE relaxation (2 atoms, 21×21×21 k-mesh, 4 steps): 5 s on 4 vCPUs (AMD EPYC)"}], "GGAs with dispersion forces": [{"method": "BEEF-vdW's bands alone, averaged over about 0.1 eV", "program": "VASP 6.6.1", "values": {"Sommerfeld coefficient": 1.53}, "minus_measured": {"Sommerfeld coefficient": -1.57}, "volume_above_measured_percent": 1.4}, {"method": "optB86b-vdW's bands alone, averaged over about 0.1 eV", "program": "VASP 6.6.1", "values": {"Sommerfeld coefficient": 1.52}, "minus_measured": {"Sommerfeld coefficient": -1.58}, "volume_above_measured_percent": 0.5}, {"method": "optB88-vdW's bands alone, averaged over about 0.1 eV", "program": "VASP 6.6.1", "values": {"Sommerfeld coefficient": 1.55}, "minus_measured": {"Sommerfeld coefficient": -1.55}, "volume_above_measured_percent": 1.7}, {"method": "PBE+D3's bands alone, averaged over about 0.1 eV", "program": "our DFT code", "values": {"Sommerfeld coefficient": 1.46}, "minus_measured": {"Sommerfeld coefficient": -1.64}, "volume_above_measured_percent": -0.6, "vCPU_hours": 0.018, "longest_run": "Our DFT code, PBE+D3 relaxation (2 atoms, 16×16×16 k-mesh, 5 steps): 4 s on 4 vCPUs (Intel Xeon)"}, {"method": "rev-vdW-DF2's bands alone, averaged over about 0.1 eV", "program": "VASP 6.6.1", "values": {"Sommerfeld coefficient": 1.52}, "minus_measured": {"Sommerfeld coefficient": -1.58}, "volume_above_measured_percent": 0.6}, {"method": "revPBE+D3's bands alone, averaged over about 0.1 eV", "program": "our DFT code", "values": {"Sommerfeld coefficient": 1.44}, "minus_measured": {"Sommerfeld coefficient": -1.66}, "volume_above_measured_percent": -1.5, "vCPU_hours": 0.021, "longest_run": "Our DFT code, revPBE+D3 relaxation (2 atoms, 21×21×21 k-mesh, 4 steps): 5 s on 4 vCPUs (AMD EPYC)"}, {"method": "rVV10's bands alone, averaged over about 0.1 eV", "program": "VASP 6.6.1", "values": {"Sommerfeld coefficient": 1.56}, "minus_measured": {"Sommerfeld coefficient": -1.54}, "volume_above_measured_percent": 3.5}, {"method": "vdW-DF-cx's bands alone, averaged over about 0.1 eV", "program": "VASP 6.6.1", "values": {"Sommerfeld coefficient": 1.5}, "minus_measured": {"Sommerfeld coefficient": -1.6}, "volume_above_measured_percent": -0.3}, {"method": "vdW-DF2's bands alone, averaged over about 0.1 eV", "program": "VASP 6.6.1", "values": {"Sommerfeld coefficient": 1.64}, "minus_measured": {"Sommerfeld coefficient": -1.46}, "volume_above_measured_percent": 6.9}, {"method": "vdW-DF3-opt2's bands alone, averaged over about 0.1 eV", "program": "VASP 6.6.1", "values": {"Sommerfeld coefficient": 1.51}, "minus_measured": {"Sommerfeld coefficient": -1.59}, "volume_above_measured_percent": 0.3}], "meta-GGAs": [{"method": "LAK's bands alone, averaged over about 0.1 eV", "program": "VASP 6.6.1", "values": {"Sommerfeld coefficient": 1.4}, "minus_measured": {"Sommerfeld coefficient": -1.7}, "volume_above_measured_percent": 2.1}, {"method": "MS2's bands alone, averaged over about 0.1 eV", "program": "VASP 6.6.1", "values": {"Sommerfeld coefficient": 1.45}, "minus_measured": {"Sommerfeld coefficient": -1.65}, "volume_above_measured_percent": -0.7}, {"method": "OFR2's bands alone, averaged over about 0.1 eV", "program": "VASP 6.6.1", "values": {"Sommerfeld coefficient": 1.51}, "minus_measured": {"Sommerfeld coefficient": -1.59}, "volume_above_measured_percent": 0.2}, {"method": "revTPSS's bands alone, averaged over about 0.1 eV", "program": "VASP 6.6.1", "values": {"Sommerfeld coefficient": 1.48}, "minus_measured": {"Sommerfeld coefficient": -1.62}, "volume_above_measured_percent": -0.4}, {"method": "r²SCAN's bands alone, averaged over about 0.1 eV", "program": "our DFT code", "values": {"Sommerfeld coefficient": 1.41}, "minus_measured": {"Sommerfeld coefficient": -1.69}, "volume_above_measured_percent": 0.5, "vCPU_hours": 0.033, "longest_run": "Our DFT code, r²SCAN relaxation (2 atoms, 21×21×21 k-mesh, 4 steps): 7 s on 4 vCPUs (AMD EPYC)"}, {"method": "r²SCAN's bands alone, averaged over about 0.1 eV", "program": "VASP 6.6.1", "values": {"Sommerfeld coefficient": 1.43}, "minus_measured": {"Sommerfeld coefficient": -1.67}, "volume_above_measured_percent": 0.5}, {"method": "r²SCAN's bands alone, averaged over about 0.1 eV", "program": "ABINIT 10.8.3", "values": {"Sommerfeld coefficient": 1.43}, "minus_measured": {"Sommerfeld coefficient": -1.67}, "volume_above_measured_percent": 0.7}, {"method": "r²SCAN+D3's bands alone, averaged over about 0.1 eV", "program": "our DFT code", "values": {"Sommerfeld coefficient": 1.39}, "minus_measured": {"Sommerfeld coefficient": -1.71}, "volume_above_measured_percent": -0.4, "vCPU_hours": 0.026, "longest_run": "Our DFT code, r²SCAN+D3 relaxation (2 atoms, 21×21×21 k-mesh, 4 steps): 7 s on 4 vCPUs (AMD EPYC)"}, {"method": "r²SCAN+D4's bands alone, averaged over about 0.1 eV", "program": "our DFT code", "values": {"Sommerfeld coefficient": 1.4}, "minus_measured": {"Sommerfeld coefficient": -1.7}, "volume_above_measured_percent": 0.1, "vCPU_hours": 0.022, "longest_run": "Our DFT code, r²SCAN+D4 relaxation (2 atoms, 21×21×21 k-mesh, 4 steps): 6 s on 4 vCPUs (AMD EPYC)"}, {"method": "r²SCAN+rVV10's bands alone, averaged over about 0.1 eV", "program": "our DFT code", "values": {"Sommerfeld coefficient": 1.4}, "minus_measured": {"Sommerfeld coefficient": -1.7}, "volume_above_measured_percent": 0.0, "vCPU_hours": 0.032, "longest_run": "Our DFT code, r²SCAN+rVV10 relaxation (2 atoms, 21×21×21 k-mesh, 4 steps): 7 s on 4 vCPUs (AMD EPYC)"}, {"method": "r²SCAN-L's bands alone, averaged over about 0.1 eV", "program": "VASP 6.6.1", "values": {"Sommerfeld coefficient": 1.53}, "minus_measured": {"Sommerfeld coefficient": -1.57}, "volume_above_measured_percent": 1.5}, {"method": "SCAN's bands alone, averaged over about 0.1 eV", "program": "VASP 6.6.1", "values": {"Sommerfeld coefficient": 1.43}, "minus_measured": {"Sommerfeld coefficient": -1.67}, "volume_above_measured_percent": -0.7}]}}